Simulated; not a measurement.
{"formula": "Ga2Se3", "space_group": "Cc", "property": "cell", "units": {"volume": "Å³ per atom", "a": "Å", "b": "Å", "c": "Å", "β": "degrees"}, "notes": ["The measured volume is a single paper's, mostly at room temperature, and other papers' can differ from it by 1 or 2%.", "A calculated cell leaves out zero-point and thermal expansion, unless its method names them.", "The starting structure is a measured one from the Crystallography Open Database, with 10 atoms in the primitive cell.", "The measured cell has been carried to the calculated one's setting, which needn't be its paper's.", "A method without structure_from relaxed the crystal itself. Its time sums all of its runs on this crystal, with any search of magnetic orders. A method with structure_from starts from that ground state, whose runs its time leaves out, and so does one with relaxed_again_from, which then relaxes the crystal by its own method. Runs on elements and free atoms, which many crystals share, are mostly left out too. Machines differ, so like runs' times can differ severalfold. K-points are counted before symmetry."], "measured": [{"quantity": "volume", "value": 24.56, "conditions": "at an unlisted temperature", "source": "Acta Crystallographica C 39, 968, 1983; COD 2020137"}, {"quantity": "a", "value": 6.66, "conditions": "at an unlisted temperature", "source": "Acta Crystallographica C 39, 968, 1983; COD 2020137"}, {"quantity": "b", "value": 11.65, "conditions": "at an unlisted temperature", "source": "Acta Crystallographica C 39, 968, 1983; COD 2020137"}, {"quantity": "c", "value": 6.66, "conditions": "at an unlisted temperature", "source": "Acta Crystallographica C 39, 968, 1983; COD 2020137"}, {"quantity": "β", "value": 108.12, "conditions": "at an unlisted temperature", "source": "Acta Crystallographica C 39, 968, 1983; COD 2020137"}], "calculated": {"the local density approximation": [{"method": "LDA", "program": "our DFT code", "values": {"volume": 23.49, "a": 6.574, "b": 11.496, "c": 6.573, "β": 108.98}, "minus_measured": {"volume": -1.07, "a": -0.086, "b": -0.154, "c": -0.087, "β": 0.86}, "volume_above_measured_percent": -4.3, "vCPU_hours": 0.12, "longest_run": "Our DFT code, LDA single point with band energies (10 atoms, 36 k-points, bands at 97 k-points): 41 s on 4 vCPUs (AMD EPYC)"}], "GGAs": [{"method": "AM05", "program": "VASP 6.6.1", "values": {"volume": 25.1, "a": 6.72, "b": 11.804, "c": 6.678, "β": 108.6}, "minus_measured": {"volume": 0.54, "a": 0.06, "b": 0.154, "c": 0.018, "β": 0.48}, "volume_above_measured_percent": 2.2}, {"method": "BLYP", "program": "our DFT code", "values": {"volume": 28.39, "a": 6.989, "b": 12.362, "c": 6.928, "β": 108.44}, "minus_measured": {"volume": 3.83, "a": 0.329, "b": 0.712, "c": 0.268, "β": 0.32}, "volume_above_measured_percent": 15.6, "vCPU_hours": 0.2, "longest_run": "Our DFT code, BLYP relaxation (10 atoms, 80 k-points, 4 steps): 39 s on 4 vCPUs (AMD EPYC)"}, {"method": "PBE", "program": "VASP 6.6.1", "values": {"volume": 26.24, "a": 6.811, "b": 12.007, "c": 6.768, "β": 108.51}, "minus_measured": {"volume": 1.68, "a": 0.151, "b": 0.357, "c": 0.108, "β": 0.39}, "volume_above_measured_percent": 6.9}, {"method": "PBE", "program": "our DFT code", "values": {"volume": 26.25, "a": 6.813, "b": 12.006, "c": 6.771, "β": 108.57}, "minus_measured": {"volume": 1.69, "a": 0.153, "b": 0.356, "c": 0.111, "β": 0.45}, "volume_above_measured_percent": 6.9, "vCPU_hours": 0.13, "longest_run": "Our DFT code, PBE single point (10 atoms, 160 k-points): 35 s on 4 vCPUs (Intel Xeon)"}, {"method": "PBEsol", "program": "our DFT code", "values": {"volume": 24.44, "a": 6.659, "b": 11.674, "c": 6.644, "β": 108.83}, "minus_measured": {"volume": -0.12, "a": -0.001, "b": 0.024, "c": -0.016, "β": 0.71}, "volume_above_measured_percent": -0.5, "vCPU_hours": 0.12, "longest_run": "Our DFT code, PBEsol single point (10 atoms, 192 k-points): 41 s on 4 vCPUs (Intel Xeon)"}, {"method": "PBEsol", "program": "VASP 6.6.1", "values": {"volume": 24.45, "a": 6.658, "b": 11.678, "c": 6.641, "β": 108.72}, "minus_measured": {"volume": -0.11, "a": -0.002, "b": 0.028, "c": -0.019, "β": 0.6}, "volume_above_measured_percent": -0.4}, {"method": "revPBE", "program": "our DFT code", "values": {"volume": 27.47, "a": 6.913, "b": 12.233, "c": 6.844, "β": 108.36}, "minus_measured": {"volume": 2.91, "a": 0.253, "b": 0.583, "c": 0.184, "β": 0.24}, "volume_above_measured_percent": 11.8, "vCPU_hours": 0.14, "longest_run": "Our DFT code, revPBE single point (10 atoms, 135 k-points): 35 s on 4 vCPUs (AMD EPYC)"}, {"method": "RPBE", "program": "our DFT code", "values": {"volume": 27.91, "a": 6.95, "b": 12.31, "c": 6.872, "β": 108.29}, "minus_measured": {"volume": 3.35, "a": 0.29, "b": 0.66, "c": 0.212, "β": 0.17}, "volume_above_measured_percent": 13.7, "vCPU_hours": 0.14, "longest_run": "Our DFT code, RPBE single point (10 atoms, 135 k-points): 33 s on 4 vCPUs (Intel Xeon)"}], "GGAs with dispersion forces": [{"method": "BEEF-vdW", "program": "VASP 6.6.1", "values": {"volume": 26.69, "a": 6.853, "b": 12.052, "c": 6.818, "β": 108.58}, "minus_measured": {"volume": 2.13, "a": 0.193, "b": 0.402, "c": 0.158, "β": 0.46}, "volume_above_measured_percent": 8.7}, {"method": "optB86b-vdW", "program": "VASP 6.6.1", "values": {"volume": 25.01, "a": 6.717, "b": 11.74, "c": 6.703, "β": 108.85}, "minus_measured": {"volume": 0.45, "a": 0.057, "b": 0.09, "c": 0.043, "β": 0.73}, "volume_above_measured_percent": 1.9}, {"method": "optB88-vdW", "program": "VASP 6.6.1", "values": {"volume": 25.51, "a": 6.76, "b": 11.815, "c": 6.748, "β": 108.85}, "minus_measured": {"volume": 0.95, "a": 0.1, "b": 0.165, "c": 0.088, "β": 0.73}, "volume_above_measured_percent": 3.9}, {"method": "PBE+D3", "program": "our DFT code", "values": {"volume": 24.56, "a": 6.681, "b": 11.662, "c": 6.665, "β": 108.9}, "minus_measured": {"volume": 0.0, "a": 0.021, "b": 0.012, "c": 0.005, "β": 0.78}, "volume_above_measured_percent": 0.0, "vCPU_hours": 0.15, "longest_run": "Our DFT code, PBE+D3 single point (10 atoms, 180 k-points): 38 s on 4 vCPUs (AMD EPYC)"}, {"method": "rev-vdW-DF2", "program": "VASP 6.6.1", "values": {"volume": 25.09, "a": 6.722, "b": 11.747, "c": 6.713, "β": 108.84}, "minus_measured": {"volume": 0.53, "a": 0.062, "b": 0.097, "c": 0.053, "β": 0.72}, "volume_above_measured_percent": 2.2}, {"method": "revPBE+D3", "program": "our DFT code", "values": {"volume": 24.03, "a": 6.642, "b": 11.548, "c": 6.626, "β": 108.99}, "minus_measured": {"volume": -0.53, "a": -0.018, "b": -0.102, "c": -0.034, "β": 0.87}, "volume_above_measured_percent": -2.2, "vCPU_hours": 0.13, "longest_run": "Our DFT code, revPBE+D3 single point (10 atoms, 192 k-points): 38 s on 4 vCPUs (Intel Xeon)"}, {"method": "rVV10", "program": "VASP 6.6.1", "values": {"volume": 25.92, "a": 6.796, "b": 11.868, "c": 6.795, "β": 108.94}, "minus_measured": {"volume": 1.36, "a": 0.136, "b": 0.218, "c": 0.135, "β": 0.82}, "volume_above_measured_percent": 5.6}, {"method": "vdW-DF-cx", "program": "VASP 6.6.1", "values": {"volume": 24.51, "a": 6.67, "b": 11.661, "c": 6.657, "β": 108.75}, "minus_measured": {"volume": -0.05, "a": 0.01, "b": 0.011, "c": -0.003, "β": 0.63}, "volume_above_measured_percent": -0.2}, {"method": "vdW-DF2", "program": "VASP 6.6.1", "values": {"volume": 28.23, "a": 6.983, "b": 12.25, "c": 6.97, "β": 108.77}, "minus_measured": {"volume": 3.67, "a": 0.323, "b": 0.6, "c": 0.31, "β": 0.65}, "volume_above_measured_percent": 14.9}, {"method": "vdW-DF3-opt2", "program": "VASP 6.6.1", "values": {"volume": 24.86, "a": 6.703, "b": 11.703, "c": 6.698, "β": 108.9}, "minus_measured": {"volume": 0.3, "a": 0.043, "b": 0.053, "c": 0.038, "β": 0.78}, "volume_above_measured_percent": 1.2}], "meta-GGAs": [{"method": "LAK", "program": "VASP 6.6.1", "values": {"volume": 26.37, "a": 6.821, "b": 11.999, "c": 6.8, "β": 108.61}, "minus_measured": {"volume": 1.81, "a": 0.161, "b": 0.349, "c": 0.14, "β": 0.49}, "volume_above_measured_percent": 7.4}, {"method": "MS2", "program": "VASP 6.6.1", "values": {"volume": 25.13, "a": 6.725, "b": 11.801, "c": 6.684, "β": 108.66}, "minus_measured": {"volume": 0.57, "a": 0.065, "b": 0.151, "c": 0.024, "β": 0.54}, "volume_above_measured_percent": 2.3}, {"method": "OFR2", "program": "VASP 6.6.1", "values": {"volume": 24.54, "a": 6.673, "b": 11.687, "c": 6.645, "β": 108.72}, "minus_measured": {"volume": -0.02, "a": 0.013, "b": 0.037, "c": -0.015, "β": 0.6}, "volume_above_measured_percent": -0.1}, {"method": "revTPSS", "program": "VASP 6.6.1", "values": {"volume": 25.09, "a": 6.718, "b": 11.787, "c": 6.686, "β": 108.6}, "minus_measured": {"volume": 0.53, "a": 0.058, "b": 0.137, "c": 0.026, "β": 0.48}, "volume_above_measured_percent": 2.2}, {"method": "r²SCAN", "program": "our DFT code", "values": {"volume": 25.25, "a": 6.727, "b": 11.829, "c": 6.696, "β": 108.6}, "minus_measured": {"volume": 0.69, "a": 0.067, "b": 0.179, "c": 0.036, "β": 0.48}, "volume_above_measured_percent": 2.8, "vCPU_hours": 0.16, "longest_run": "Our DFT code, r²SCAN single point (10 atoms, 180 k-points): 80 s on 4 vCPUs (AMD EPYC 7R43)"}, {"method": "r²SCAN", "program": "VASP 6.6.1", "values": {"volume": 25.22, "a": 6.727, "b": 11.823, "c": 6.692, "β": 108.58}, "minus_measured": {"volume": 0.66, "a": 0.067, "b": 0.173, "c": 0.032, "β": 0.46}, "volume_above_measured_percent": 2.7}, {"method": "r²SCAN", "program": "ABINIT 10.8.3", "values": {"volume": 25.17, "a": 6.722, "b": 11.812, "c": 6.687, "β": 108.59}, "minus_measured": {"volume": 0.61, "a": 0.062, "b": 0.162, "c": 0.027, "β": 0.47}, "volume_above_measured_percent": 2.5}, {"method": "r²SCAN+D3", "program": "our DFT code", "values": {"volume": 24.62, "a": 6.675, "b": 11.702, "c": 6.656, "β": 108.74}, "minus_measured": {"volume": 0.06, "a": 0.015, "b": 0.052, "c": -0.004, "β": 0.62}, "volume_above_measured_percent": 0.2, "vCPU_hours": 0.14, "longest_run": "Our DFT code, r²SCAN+D3 single point (10 atoms, 180 k-points): 29 s on 4 vCPUs (AMD EPYC)"}, {"method": "r²SCAN+D4", "program": "our DFT code", "values": {"volume": 24.7, "a": 6.682, "b": 11.72, "c": 6.661, "β": 108.72}, "minus_measured": {"volume": 0.14, "a": 0.022, "b": 0.07, "c": 0.001, "β": 0.6}, "volume_above_measured_percent": 0.6, "vCPU_hours": 0.23, "longest_run": "Our DFT code, r²SCAN+D4 single point (10 atoms, 180 k-points): 45 s on 4 vCPUs (Intel Xeon)"}, {"method": "r²SCAN+rVV10", "program": "our DFT code", "values": {"volume": 24.61, "a": 6.675, "b": 11.698, "c": 6.657, "β": 108.75}, "minus_measured": {"volume": 0.05, "a": 0.015, "b": 0.048, "c": -0.003, "β": 0.63}, "volume_above_measured_percent": 0.2, "vCPU_hours": 0.15, "longest_run": "Our DFT code, r²SCAN+rVV10 single point (10 atoms, 36 k-points, spin-polarised): 28 s on 4 vCPUs (AMD EPYC)"}, {"method": "r²SCAN-L", "program": "VASP 6.6.1", "values": {"volume": 25.4, "a": 6.741, "b": 11.846, "c": 6.709, "β": 108.56}, "minus_measured": {"volume": 0.84, "a": 0.081, "b": 0.196, "c": 0.049, "β": 0.44}, "volume_above_measured_percent": 3.4}, {"method": "SCAN", "program": "VASP 6.6.1", "values": {"volume": 25.07, "a": 6.717, "b": 11.789, "c": 6.682, "β": 108.61}, "minus_measured": {"volume": 0.51, "a": 0.057, "b": 0.139, "c": 0.022, "β": 0.49}, "volume_above_measured_percent": 2.1}], "hybrid functionals": [{"method": "B3LYP", "program": "our DFT code", "values": {"volume": 27.16, "a": 6.889, "b": 12.171, "c": 6.829, "β": 108.43}, "minus_measured": {"volume": 2.6, "a": 0.229, "b": 0.521, "c": 0.169, "β": 0.31}, "volume_above_measured_percent": 10.6, "vCPU_hours": 0.68, "longest_run": "Our DFT code, r²SCAN single point (10 atoms, 180 k-points): 80 s on 4 vCPUs (AMD EPYC 7R43)"}, {"method": "HSE06", "program": "our DFT code", "values": {"volume": 25.49, "a": 6.744, "b": 11.893, "c": 6.698, "β": 108.41}, "minus_measured": {"volume": 0.93, "a": 0.084, "b": 0.243, "c": 0.038, "β": 0.29}, "volume_above_measured_percent": 3.8, "vCPU_hours": 0.57, "longest_run": "Our DFT code, r²SCAN single point (10 atoms, 180 k-points): 80 s on 4 vCPUs (AMD EPYC 7R43)"}, {"method": "HSE06", "program": "VASP 6.6.1", "values": {"volume": 25.45, "a": 6.743, "b": 11.884, "c": 6.703, "β": 108.6}, "minus_measured": {"volume": 0.89, "a": 0.083, "b": 0.234, "c": 0.043, "β": 0.48}, "volume_above_measured_percent": 3.7}, {"method": "HSE06+D3", "program": "our DFT code", "values": {"volume": 23.75, "a": 6.605, "b": 11.527, "c": 6.593, "β": 108.85}, "minus_measured": {"volume": -0.81, "a": -0.055, "b": -0.123, "c": -0.067, "β": 0.73}, "volume_above_measured_percent": -3.3, "vCPU_hours": 0.42, "longest_run": "Our DFT code, r²SCAN+rVV10 single point (10 atoms, 36 k-points, spin-polarised): 28 s on 4 vCPUs (AMD EPYC)"}, {"method": "HSEsol", "program": "our DFT code", "values": {"volume": 24.31, "a": 6.644, "b": 11.666, "c": 6.621, "β": 108.64}, "minus_measured": {"volume": -0.25, "a": -0.016, "b": 0.016, "c": -0.039, "β": 0.52}, "volume_above_measured_percent": -1.0, "vCPU_hours": 1.1, "longest_run": "Our DFT code, HSEsol relaxation (10 atoms, 3×3×3 k-mesh, 5 steps): 2.5 min on 16 vCPUs (AMD EPYC)"}, {"method": "PBE0", "program": "our DFT code", "values": {"volume": 25.39, "a": 6.738, "b": 11.872, "c": 6.692, "β": 108.47}, "minus_measured": {"volume": 0.83, "a": 0.078, "b": 0.222, "c": 0.032, "β": 0.35}, "volume_above_measured_percent": 3.4, "vCPU_hours": 0.52, "longest_run": "Our DFT code, r²SCAN single point (10 atoms, 180 k-points): 80 s on 4 vCPUs (AMD EPYC 7R43)"}, {"method": "r²SCAN0", "program": "our DFT code", "values": {"volume": 24.92, "a": 6.699, "b": 11.778, "c": 6.662, "β": 108.56}, "minus_measured": {"volume": 0.36, "a": 0.039, "b": 0.128, "c": 0.002, "β": 0.44}, "volume_above_measured_percent": 1.5, "vCPU_hours": 0.51, "longest_run": "Our DFT code, r²SCAN single point (10 atoms, 180 k-points): 80 s on 4 vCPUs (AMD EPYC 7R43)"}, {"method": "r²SCANh", "program": "our DFT code", "values": {"volume": 25.09, "a": 6.714, "b": 11.805, "c": 6.679, "β": 108.56}, "minus_measured": {"volume": 0.53, "a": 0.054, "b": 0.155, "c": 0.019, "β": 0.44}, "volume_above_measured_percent": 2.2, "vCPU_hours": 0.53, "longest_run": "Our DFT code, r²SCAN single point (10 atoms, 180 k-points): 80 s on 4 vCPUs (AMD EPYC 7R43)"}]}}